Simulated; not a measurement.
{"formula": "As2S3", "space_group": "P2_1/c", "property": "permittivity and refractive index", "units": {}, "notes": ["An index that is measured with visible or near-infrared light lies above its long-wavelength limit, and the more so the nearer the light is to the gap.", "The starting structure is a measured one from the Crystallography Open Database, with 20 atoms in the primitive cell.", "A method without structure_from relaxed the crystal itself. Its time sums all of its runs on this crystal, with any search of magnetic orders. A method with structure_from starts from that ground state, whose runs its time leaves out, and so does one with relaxed_again_from, which then relaxes the crystal by its own method. Runs on elements and free atoms, which many crystals share, are mostly left out too. Machines differ, so like runs' times can differ severalfold. K-points are counted before symmetry."], "measured": [{"quantity": "refractive index along b", "value": 2.4, "conditions": "for light polarised along b, for 671 nm light", "source": "quoted by the Handbook of Mineralogy", "remark": "In this crystal's measurements, a, b and c should be those of about 4.26, 9.58 and 12.19 Å. They haven't been renamed to suit the calculated cell, which may name its axes otherwise, as may the papers."}], "calculated": {"hybrid functionals": [{"method": "r²SCAN+rVV10 with independent particles and HSE06's gap, at 589 nm", "program": "dft", "structure_from": "r²SCAN+rVV10", "calculation": "an absorption spectrum", "qualified_as": {"refractive index": "a mean over directions; not at the measured wavelength"}, "values": {"refractive index": 2.9}, "vCPU_hours": 2.6, "longest_run": "r²SCAN+rVV10 single point with independent-particle optics (20 atoms, 40 k-points, 87 empty bands): 5.4 min on 16 vCPUs (AMD EPYC)", "time_is_shared_with": ["r²SCAN+rVV10 with independent particles and HSE06's gap, at long wavelengths"]}, {"method": "r²SCAN+rVV10 with independent particles and HSE06's gap, at long wavelengths", "program": "dft", "structure_from": "r²SCAN+rVV10", "calculation": "an absorption spectrum", "qualified_as": {"refractive index": "a mean over directions; not at the measured wavelength"}, "values": {"refractive index": 2.69}, "vCPU_hours": 2.6, "longest_run": "r²SCAN+rVV10 single point with independent-particle optics (20 atoms, 40 k-points, 87 empty bands): 5.4 min on 16 vCPUs (AMD EPYC)", "time_is_shared_with": ["r²SCAN+rVV10 with independent particles and HSE06's gap, at 589 nm"]}]}}